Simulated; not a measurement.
{"formula": "FeNi3", "space_group": "Pm-3m", "property": "cell", "units": {"volume": "Å³ per atom", "a": "Å"}, "notes": ["The measured volume is a single paper's, mostly at room temperature, and other papers' can differ from it by 1 or 2%.", "A calculated cell leaves out zero-point and thermal expansion, unless its method names them.", "The starting structure is a measured one from the Crystallography Open Database, with 4 atoms in the primitive cell.", "Each ground state has the lowest of a few collinear magnetic orders, which needn't be the real crystal's.", "A method without structure_from relaxed the crystal itself. Its time sums all of its runs on this crystal, with any search of magnetic orders. A method with structure_from starts from that ground state, whose runs its time leaves out, and so does one with relaxed_again_from, which then relaxes the crystal by its own method. Runs on elements and free atoms, which many crystals share, are mostly left out too. Machines differ, so like runs' times can differ severalfold. K-points are counted before symmetry."], "measured": [{"quantity": "volume", "value": 11.14, "conditions": "at an unlisted temperature", "source": "Ahmed and Bevan, Mineralogical Magazine, 1981; COD 9013941"}, {"quantity": "a", "value": 3.545, "conditions": "at an unlisted temperature", "source": "Ahmed and Bevan, Mineralogical Magazine, 1981; COD 9013941"}], "calculated": {"the local density approximation": [{"method": "LDA", "program": "our DFT code", "values": {"volume": 10.24, "a": 3.447}, "minus_measured": {"volume": -0.9, "a": -0.098}, "volume_above_measured_percent": -8.1, "magnetic_order": "ferromagnetic", "vCPU_hours": 0.3, "longest_run": "Our DFT code, LDA single point (16 atoms, 256 k-points, spin-polarised, light settings): 50 s on 4 vCPUs (Intel Xeon)"}], "GGAs": [{"method": "AM05", "program": "VASP 6.6.1", "values": {"volume": 10.59, "a": 3.486}, "minus_measured": {"volume": -0.55, "a": -0.059}, "volume_above_measured_percent": -5.0, "magnetic_order": "ferromagnetic"}, {"method": "BLYP", "program": "our DFT code", "values": {"volume": 11.66, "a": 3.599}, "minus_measured": {"volume": 0.52, "a": 0.054}, "volume_above_measured_percent": 4.7, "magnetic_order": "ferromagnetic", "vCPU_hours": 0.3, "longest_run": "Our DFT code, BLYP relaxation (4 atoms, 864 k-points, spin-polarised, 6 steps): 72 s on 4 vCPUs (AMD EPYC)"}, {"method": "PBE", "program": "our DFT code", "values": {"volume": 11.13, "a": 3.544}, "minus_measured": {"volume": -0.01, "a": -0.001}, "volume_above_measured_percent": -0.1, "magnetic_order": "ferromagnetic", "vCPU_hours": 0.45, "longest_run": "Our DFT code, PBE relaxation (8 atoms, 968 k-points, spin-polarised, 5 steps): 51 s on 16 vCPUs (Intel Xeon)"}, {"method": "PBEsol", "program": "our DFT code", "values": {"volume": 10.61, "a": 3.489}, "minus_measured": {"volume": -0.53, "a": -0.056}, "volume_above_measured_percent": -4.7, "magnetic_order": "ferromagnetic", "vCPU_hours": 0.31, "longest_run": "Our DFT code, PBEsol single point (8 atoms, 980 k-points, spin-polarised): 39 s on 4 vCPUs (Intel Xeon)"}, {"method": "revPBE", "program": "our DFT code", "values": {"volume": 11.36, "a": 3.569}, "minus_measured": {"volume": 0.22, "a": 0.024}, "volume_above_measured_percent": 2.0, "magnetic_order": "ferromagnetic", "vCPU_hours": 0.34, "longest_run": "Our DFT code, revPBE relaxation (4 atoms, 4,394 k-points, spin-polarised, 4 steps): 76 s on 4 vCPUs (Intel Xeon)"}, {"method": "RPBE", "program": "our DFT code", "values": {"volume": 11.46, "a": 3.579}, "minus_measured": {"volume": 0.32, "a": 0.034}, "volume_above_measured_percent": 2.9, "magnetic_order": "ferromagnetic", "vCPU_hours": 0.3, "longest_run": "Our DFT code, RPBE single point (16 atoms, 256 k-points, spin-polarised, light settings): 51 s on 4 vCPUs (Intel Xeon)"}], "GGAs with dispersion forces": [{"method": "BEEF-vdW", "program": "VASP 6.6.1", "values": {"volume": 11.37, "a": 3.57}, "minus_measured": {"volume": 0.23, "a": 0.025}, "volume_above_measured_percent": 2.1, "magnetic_order": "ferromagnetic"}, {"method": "optB86b-vdW", "program": "VASP 6.6.1", "values": {"volume": 10.85, "a": 3.514}, "minus_measured": {"volume": -0.29, "a": -0.031}, "volume_above_measured_percent": -2.6, "magnetic_order": "ferromagnetic"}, {"method": "optB88-vdW", "program": "VASP 6.6.1", "values": {"volume": 11.06, "a": 3.537}, "minus_measured": {"volume": -0.08, "a": -0.008}, "volume_above_measured_percent": -0.7, "magnetic_order": "ferromagnetic"}, {"method": "PBE+D3", "program": "our DFT code", "values": {"volume": 10.78, "a": 3.506}, "minus_measured": {"volume": -0.36, "a": -0.039}, "volume_above_measured_percent": -3.2, "magnetic_order": "ferromagnetic", "vCPU_hours": 0.65, "longest_run": "Our DFT code, PBE+D3 relaxation (4 atoms, 5,324 k-points, spin-polarised, 4 steps): 83 s on 4 vCPUs (Intel Xeon)"}, {"method": "rev-vdW-DF2", "program": "VASP 6.6.1", "values": {"volume": 10.9, "a": 3.519}, "minus_measured": {"volume": -0.24, "a": -0.026}, "volume_above_measured_percent": -2.2, "magnetic_order": "ferromagnetic"}, {"method": "revPBE+D3", "program": "our DFT code", "values": {"volume": 10.67, "a": 3.494}, "minus_measured": {"volume": -0.47, "a": -0.051}, "volume_above_measured_percent": -4.2, "magnetic_order": "ferromagnetic", "vCPU_hours": 0.28, "longest_run": "Our DFT code, revPBE+D3 single point (8 atoms, 980 k-points, spin-polarised): 36 s on 4 vCPUs (Intel Xeon)"}, {"method": "rVV10", "program": "VASP 6.6.1", "values": {"volume": 11.28, "a": 3.56}, "minus_measured": {"volume": 0.14, "a": 0.015}, "volume_above_measured_percent": 1.3, "magnetic_order": "ferromagnetic"}, {"method": "vdW-DF-cx", "program": "VASP 6.6.1", "values": {"volume": 10.7, "a": 3.498}, "minus_measured": {"volume": -0.44, "a": -0.047}, "volume_above_measured_percent": -3.9, "magnetic_order": "ferromagnetic"}, {"method": "vdW-DF2", "program": "VASP 6.6.1", "values": {"volume": 12.0, "a": 3.634}, "minus_measured": {"volume": 0.86, "a": 0.089}, "volume_above_measured_percent": 7.7, "magnetic_order": "ferromagnetic"}, {"method": "vdW-DF3-opt2", "program": "VASP 6.6.1", "values": {"volume": 10.85, "a": 3.514}, "minus_measured": {"volume": -0.29, "a": -0.031}, "volume_above_measured_percent": -2.6, "magnetic_order": "ferromagnetic"}], "meta-GGAs": [{"method": "LAK", "program": "VASP 6.6.1", "values": {"volume": 11.56, "a": 3.59}, "minus_measured": {"volume": 0.42, "a": 0.045}, "volume_above_measured_percent": 3.8, "magnetic_order": "ferromagnetic"}, {"method": "MS2", "program": "VASP 6.6.1", "notes": ["In our tests on magnetic metals, MS2's runs in VASP on one structure settled in states up to 0.17 eV per atom apart."], "values": {"volume": 10.72, "a": 3.5}, "minus_measured": {"volume": -0.42, "a": -0.045}, "volume_above_measured_percent": -3.7, "magnetic_order": "ferromagnetic"}, {"method": "OFR2", "program": "VASP 6.6.1", "values": {"volume": 10.68, "a": 3.495}, "minus_measured": {"volume": -0.46, "a": -0.05}, "volume_above_measured_percent": -4.1, "magnetic_order": "ferromagnetic"}, {"method": "revTPSS", "program": "VASP 6.6.1", "values": {"volume": 10.6, "a": 3.487}, "minus_measured": {"volume": -0.54, "a": -0.058}, "volume_above_measured_percent": -4.9, "magnetic_order": "ferromagnetic"}, {"method": "r²SCAN", "program": "our DFT code", "values": {"volume": 10.85, "a": 3.514}, "minus_measured": {"volume": -0.29, "a": -0.031}, "volume_above_measured_percent": -2.6, "magnetic_order": "ferromagnetic", "vCPU_hours": 0.84, "longest_run": "Our DFT code, r²SCAN single point (16 atoms, 256 k-points, spin-polarised, light settings): 72 s on 4 vCPUs (Intel Xeon Platinum 8488C)"}, {"method": "r²SCAN", "program": "VASP 6.6.1", "values": {"volume": 10.83, "a": 3.512}, "minus_measured": {"volume": -0.31, "a": -0.033}, "volume_above_measured_percent": -2.8, "magnetic_order": "ferromagnetic"}, {"method": "r²SCAN+D3", "program": "our DFT code", "values": {"volume": 10.69, "a": 3.497}, "minus_measured": {"volume": -0.45, "a": -0.048}, "volume_above_measured_percent": -4.0, "magnetic_order": "ferromagnetic", "vCPU_hours": 0.59, "longest_run": "Our DFT code, r²SCAN+D3 single point (16 atoms, 256 k-points, spin-polarised, light settings): 77 s on 4 vCPUs (Intel Xeon)"}, {"method": "r²SCAN+D4", "program": "our DFT code", "values": {"volume": 10.75, "a": 3.504}, "minus_measured": {"volume": -0.39, "a": -0.041}, "volume_above_measured_percent": -3.4, "magnetic_order": "ferromagnetic", "vCPU_hours": 0.64, "longest_run": "Our DFT code, r²SCAN+D4 relaxation (8 atoms, 432 k-points, spin-polarised, 6 steps): 54 s on 16 vCPUs (Intel Xeon)"}, {"method": "r²SCAN+rVV10", "program": "our DFT code", "values": {"volume": 10.74, "a": 3.502}, "minus_measured": {"volume": -0.4, "a": -0.043}, "volume_above_measured_percent": -3.6, "magnetic_order": "ferromagnetic", "vCPU_hours": 1.0, "longest_run": "Our DFT code, r²SCAN+rVV10 relaxation (8 atoms, 432 k-points, spin-polarised, 6 steps): 62 s on 16 vCPUs (AMD EPYC)"}], "hybrid functionals": [{"method": "B3LYP", "program": "our DFT code", "values": {"volume": 11.6, "a": 3.594}, "minus_measured": {"volume": 0.46, "a": 0.049}, "volume_above_measured_percent": 4.2, "magnetic_order": "ferromagnetic", "vCPU_hours": 55, "longest_run": "Our DFT code, B3LYP single point (8 atoms, 432 k-points, spin-polarised): 33 min on 32 vCPUs (Intel Xeon)"}, {"method": "HSE06", "program": "our DFT code", "values": {"volume": 11.25, "a": 3.557}, "minus_measured": {"volume": 0.11, "a": 0.012}, "volume_above_measured_percent": 1.0, "magnetic_order": "ferromagnetic", "vCPU_hours": 29, "longest_run": "Our DFT code, HSE06 relaxation (8 atoms, 432 k-points, spin-polarised, 9 steps): 28 min on 32 vCPUs (Intel Xeon)"}, {"method": "HSE06+D3", "program": "our DFT code", "values": {"volume": 10.81, "a": 3.51}, "minus_measured": {"volume": -0.33, "a": -0.035}, "volume_above_measured_percent": -3.0, "magnetic_order": "ferromagnetic", "vCPU_hours": 20, "longest_run": "Our DFT code, HSE06+D3 relaxation (8 atoms, 432 k-points, spin-polarised, 5 steps): 11 min on 32 vCPUs (Intel Xeon)"}, {"method": "HSEsol", "program": "our DFT code", "values": {"volume": 10.85, "a": 3.514}, "minus_measured": {"volume": -0.29, "a": -0.031}, "volume_above_measured_percent": -2.6, "magnetic_order": "ferromagnetic", "vCPU_hours": 22, "longest_run": "Our DFT code, HSEsol single point (8 atoms, 432 k-points, spin-polarised): 13 min on 32 vCPUs (Intel Xeon)"}, {"method": "PBE0", "program": "our DFT code", "values": {"volume": 11.25, "a": 3.556}, "minus_measured": {"volume": 0.11, "a": 0.011}, "volume_above_measured_percent": 1.0, "magnetic_order": "ferromagnetic", "vCPU_hours": 34, "longest_run": "Our DFT code, PBE0 relaxation (8 atoms, 432 k-points, spin-polarised, 5 steps): 20 min on 32 vCPUs (Intel Xeon)"}, {"method": "r²SCAN0", "program": "our DFT code", "values": {"volume": 11.12, "a": 3.544}, "minus_measured": {"volume": -0.02, "a": -0.001}, "volume_above_measured_percent": -0.1, "magnetic_order": "ferromagnetic", "vCPU_hours": 26, "longest_run": "Our DFT code, r²SCAN0 relaxation (8 atoms, 432 k-points, spin-polarised, 7 steps): 17 min on 32 vCPUs (AMD EPYC)"}, {"method": "r²SCANh", "program": "our DFT code", "values": {"volume": 10.97, "a": 3.527}, "minus_measured": {"volume": -0.17, "a": -0.018}, "volume_above_measured_percent": -1.5, "magnetic_order": "ferromagnetic", "vCPU_hours": 24, "longest_run": "Our DFT code, r²SCANh single point (8 atoms, 432 k-points, spin-polarised): 26 min on 32 vCPUs (Intel Xeon)"}]}, "without_a_value": [{"methods": ["PBE+U in our DFT code"], "why": "Our set-up doesn't run it: PBE+U's Hubbard U and elements' energies were fitted to oxides, and don't hold in an alloy."}, {"methods": ["SCAN in VASP"], "why": "Our set-up doesn't run it."}]}